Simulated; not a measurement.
{"formula": "Cd3As2", "space_group": "I4_1/acd", "property": "cell", "units": {"volume": "Å³ per atom", "a": "Å", "c": "Å"}, "notes": ["The measured volume is a single paper's, mostly at room temperature, and other papers' can differ from it by 1 or 2%.", "A calculated cell leaves out zero-point and thermal expansion, unless its method names them.", "The starting structure is a measured one from the Crystallography Open Database, with 80 atoms in the primitive cell.", "A method without structure_from relaxed the crystal itself. Its time sums all of its runs on this crystal, with any search of magnetic orders. A method with structure_from starts from that ground state, whose runs its time leaves out, and so does one with relaxed_again_from, which then relaxes the crystal by its own method. Runs on elements and free atoms, which many crystals share, are mostly left out too. Machines differ, so like runs' times can differ severalfold. K-points are counted before symmetry."], "measured": [{"quantity": "volume", "value": 25.36, "conditions": "at 100 K", "source": "Ali et al., Inorganic Chemistry, 2014; COD 4337945"}, {"quantity": "a", "value": 12.633, "conditions": "at 100 K", "source": "Ali et al., Inorganic Chemistry, 2014; COD 4337945"}, {"quantity": "c", "value": 25.427, "conditions": "at 100 K", "source": "Ali et al., Inorganic Chemistry, 2014; COD 4337945"}], "calculated": {"learned potentials": [{"method": "MACE-MPA-0 (a learned potential that was trained on PBE), at its own relaxed structure and not DFT's", "program": "UPET 0.3.1; MACE 0.3.16; ASE 3.30", "calculation": "a look by learned potentials", "values": {"volume": 27.11}, "minus_measured": {"volume": 1.75}, "vCPU_hours": 0.35, "longest_run": "The learned potentials MACE-MPA-0, PET-MAD, PET-OMat and PET-OMATPES, relaxation in each (80 atoms): 66 s on 4 vCPUs (Intel Xeon)", "time_is_shared_with": ["PET-MAD", "PET-OMATPES", "PET-OMat"]}, {"method": "PET-MAD (a learned potential that was trained on r²SCAN), at its own relaxed structure and not DFT's", "program": "UPET 0.3.1; MACE 0.3.16; ASE 3.30", "calculation": "a look by learned potentials", "values": {"volume": 25.78}, "minus_measured": {"volume": 0.42}, "vCPU_hours": 0.35, "longest_run": "The learned potentials MACE-MPA-0, PET-MAD, PET-OMat and PET-OMATPES, relaxation in each (80 atoms): 66 s on 4 vCPUs (Intel Xeon)", "time_is_shared_with": ["PET-OMATPES", "PET-OMat", "MACE-MPA-0"]}, {"method": "PET-OMat (a learned potential that was trained on PBE), at its own relaxed structure and not DFT's", "program": "UPET 0.3.1; MACE 0.3.16; ASE 3.30", "calculation": "a look by learned potentials", "values": {"volume": 27.21}, "minus_measured": {"volume": 1.85}, "vCPU_hours": 0.35, "longest_run": "The learned potentials MACE-MPA-0, PET-MAD, PET-OMat and PET-OMATPES, relaxation in each (80 atoms): 66 s on 4 vCPUs (Intel Xeon)", "time_is_shared_with": ["PET-MAD", "PET-OMATPES", "MACE-MPA-0"]}, {"method": "PET-OMATPES (a learned potential that was trained on r²SCAN), at its own relaxed structure and not DFT's", "program": "UPET 0.3.1; MACE 0.3.16; ASE 3.30", "calculation": "a look by learned potentials", "values": {"volume": 26.0}, "minus_measured": {"volume": 0.64}, "vCPU_hours": 0.35, "longest_run": "The learned potentials MACE-MPA-0, PET-MAD, PET-OMat and PET-OMATPES, relaxation in each (80 atoms): 66 s on 4 vCPUs (Intel Xeon)", "time_is_shared_with": ["PET-MAD", "PET-OMat", "MACE-MPA-0"]}], "the local density approximation": [{"method": "LDA", "program": "our DFT code", "values": {"volume": 24.29, "a": 12.432, "c": 25.143}, "minus_measured": {"volume": -1.07, "a": -0.201, "c": -0.284}, "volume_above_measured_percent": -4.2, "vCPU_hours": 3.7, "longest_run": "Our DFT code, LDA single point with band energies (80 atoms, 32 k-points, bands at 40 k-points): 3.4 min on 16 vCPUs (AMD EPYC)"}], "GGAs": [{"method": "AM05", "program": "VASP 6.6.1", "values": {"volume": 25.42, "a": 12.634, "c": 25.486}, "minus_measured": {"volume": 0.06, "a": 0.001, "c": 0.059}, "volume_above_measured_percent": 0.2}, {"method": "BLYP", "program": "our DFT code", "values": {"volume": 29.2, "a": 13.261, "c": 26.573}, "minus_measured": {"volume": 3.84, "a": 0.628, "c": 1.146}, "volume_above_measured_percent": 15.1, "vCPU_hours": 3.8, "longest_run": "Our DFT code, BLYP single point with band energies (80 atoms, 3×3×3 k-mesh, bands at 37 k-points): 3.7 min on 16 vCPUs (Intel Xeon)"}, {"method": "PBE", "program": "VASP 6.6.1", "values": {"volume": 26.87, "a": 12.873, "c": 25.946}, "minus_measured": {"volume": 1.51, "a": 0.24, "c": 0.519}, "volume_above_measured_percent": 6.0}, {"method": "PBE", "program": "our DFT code", "values": {"volume": 26.87, "a": 12.871, "c": 25.953}, "minus_measured": {"volume": 1.51, "a": 0.238, "c": 0.526}, "volume_above_measured_percent": 5.9, "vCPU_hours": 3.4, "longest_run": "Our DFT code, PBE single point with band energies (80 atoms, 3×3×3 k-mesh, bands at 37 k-points): 2.3 min on 16 vCPUs (AMD EPYC)"}, {"method": "PBEsol", "program": "our DFT code", "values": {"volume": 25.24, "a": 12.599, "c": 25.439}, "minus_measured": {"volume": -0.12, "a": -0.034, "c": 0.012}, "volume_above_measured_percent": -0.5, "vCPU_hours": 3.5, "longest_run": "Our DFT code, PBEsol single point with band energies (80 atoms, 32 k-points, bands at 40 k-points): 4.3 min on 16 vCPUs (Intel Xeon)"}, {"method": "PBEsol", "program": "VASP 6.6.1", "values": {"volume": 25.24, "a": 12.602, "c": 25.43}, "minus_measured": {"volume": -0.12, "a": -0.031, "c": 0.003}, "volume_above_measured_percent": -0.5}, {"method": "revPBE", "program": "our DFT code", "values": {"volume": 27.73, "a": 13.014, "c": 26.195}, "minus_measured": {"volume": 2.37, "a": 0.381, "c": 0.768}, "volume_above_measured_percent": 9.3, "vCPU_hours": 3.0, "longest_run": "Our DFT code, revPBE single point with band energies (80 atoms, 3×3×3 k-mesh, bands at 37 k-points): 2.4 min on 16 vCPUs (AMD EPYC)"}, {"method": "RPBE", "program": "our DFT code", "values": {"volume": 28.08, "a": 13.067, "c": 26.308}, "minus_measured": {"volume": 2.72, "a": 0.434, "c": 0.881}, "volume_above_measured_percent": 10.7, "vCPU_hours": 3.1, "longest_run": "Our DFT code, RPBE single point with band energies (80 atoms, 3×3×3 k-mesh, bands at 37 k-points): 3.0 min on 16 vCPUs (AMD EPYC)"}], "GGAs with dispersion forces": [{"method": "BEEF-vdW", "program": "VASP 6.6.1", "values": {"volume": 27.64, "a": 12.994, "c": 26.197}, "minus_measured": {"volume": 2.28, "a": 0.361, "c": 0.77}, "volume_above_measured_percent": 9.0}, {"method": "optB86b-vdW", "program": "VASP 6.6.1", "values": {"volume": 25.91, "a": 12.714, "c": 25.651}, "minus_measured": {"volume": 0.55, "a": 0.081, "c": 0.224}, "volume_above_measured_percent": 2.2}, {"method": "optB88-vdW", "program": "VASP 6.6.1", "values": {"volume": 26.56, "a": 12.816, "c": 25.871}, "minus_measured": {"volume": 1.2, "a": 0.183, "c": 0.444}, "volume_above_measured_percent": 4.7}, {"method": "PBE+D3", "program": "our DFT code", "values": {"volume": 25.57, "a": 12.659, "c": 25.526}, "minus_measured": {"volume": 0.21, "a": 0.026, "c": 0.099}, "volume_above_measured_percent": 0.8, "vCPU_hours": 3.5, "longest_run": "Our DFT code, PBE+D3 single point with band energies (80 atoms, 32 k-points, bands at 40 k-points): 5.0 min on 16 vCPUs (Intel Xeon)"}, {"method": "rev-vdW-DF2", "program": "VASP 6.6.1", "values": {"volume": 26.13, "a": 12.744, "c": 25.743}, "minus_measured": {"volume": 0.77, "a": 0.111, "c": 0.316}, "volume_above_measured_percent": 3.0}, {"method": "revPBE+D3", "program": "our DFT code", "values": {"volume": 24.94, "a": 12.634, "c": 25.004}, "minus_measured": {"volume": -0.42, "a": 0.001, "c": -0.423}, "volume_above_measured_percent": -1.6, "vCPU_hours": 3.3, "longest_run": "Our DFT code, revPBE+D3 single point with band energies (80 atoms, 32 k-points, bands at 40 k-points): 3.7 min on 16 vCPUs (Intel Xeon)"}, {"method": "rVV10", "program": "VASP 6.6.1", "values": {"volume": 27.29, "a": 12.932, "c": 26.114}, "minus_measured": {"volume": 1.93, "a": 0.299, "c": 0.687}, "volume_above_measured_percent": 7.6}, {"method": "vdW-DF-cx", "program": "VASP 6.6.1", "values": {"volume": 25.4, "a": 12.628, "c": 25.486}, "minus_measured": {"volume": 0.04, "a": -0.005, "c": 0.059}, "volume_above_measured_percent": 0.2}, {"method": "vdW-DF2", "program": "VASP 6.6.1", "values": {"volume": 30.25, "a": 13.419, "c": 26.876}, "minus_measured": {"volume": 4.89, "a": 0.786, "c": 1.449}, "volume_above_measured_percent": 19.3}, {"method": "vdW-DF3-opt2", "program": "VASP 6.6.1", "values": {"volume": 25.97, "a": 12.722, "c": 25.671}, "minus_measured": {"volume": 0.61, "a": 0.089, "c": 0.244}, "volume_above_measured_percent": 2.4}], "meta-GGAs": [{"method": "LAK", "program": "VASP 6.6.1", "values": {"volume": 27.7, "a": 13.013, "c": 26.168}, "minus_measured": {"volume": 2.34, "a": 0.38, "c": 0.741}, "volume_above_measured_percent": 9.2}, {"method": "MS2", "program": "VASP 6.6.1", "values": {"volume": 25.22, "a": 12.606, "c": 25.395}, "minus_measured": {"volume": -0.14, "a": -0.027, "c": -0.032}, "volume_above_measured_percent": -0.6}, {"method": "OFR2", "program": "VASP 6.6.1", "values": {"volume": 25.25, "a": 12.608, "c": 25.414}, "minus_measured": {"volume": -0.11, "a": -0.025, "c": -0.013}, "volume_above_measured_percent": -0.4}, {"method": "revTPSS", "program": "VASP 6.6.1", "values": {"volume": 25.5, "a": 12.668, "c": 25.429}, "minus_measured": {"volume": 0.14, "a": 0.035, "c": 0.002}, "volume_above_measured_percent": 0.6}, {"method": "r²SCAN", "program": "our DFT code", "values": {"volume": 25.95, "a": 12.727, "c": 25.637}, "minus_measured": {"volume": 0.59, "a": 0.094, "c": 0.21}, "volume_above_measured_percent": 2.3, "vCPU_hours": 4.1, "longest_run": "Our DFT code, r²SCAN relaxation (80 atoms, 3×3×3 k-mesh, 5 steps): 4.0 min on 16 vCPUs (Intel Xeon)"}, {"method": "r²SCAN", "program": "VASP 6.6.1", "values": {"volume": 25.92, "a": 12.722, "c": 25.621}, "minus_measured": {"volume": 0.56, "a": 0.089, "c": 0.194}, "volume_above_measured_percent": 2.2}, {"method": "r²SCAN+D3", "program": "our DFT code", "values": {"volume": 25.43, "a": 12.635, "c": 25.485}, "minus_measured": {"volume": 0.07, "a": 0.002, "c": 0.058}, "volume_above_measured_percent": 0.3, "vCPU_hours": 3.4, "longest_run": "Our DFT code, r²SCAN+D3 single point with band energies (80 atoms, 32 k-points, bands at 40 k-points): 3.3 min on 16 vCPUs (AMD EPYC)"}, {"method": "r²SCAN+D4", "program": "our DFT code", "values": {"volume": 25.6, "a": 12.668, "c": 25.518}, "minus_measured": {"volume": 0.24, "a": 0.035, "c": 0.091}, "volume_above_measured_percent": 0.9, "vCPU_hours": 3.9, "longest_run": "Our DFT code, r²SCAN+D4 relaxation (80 atoms, 3×3×3 k-mesh, 5 steps): 5.4 min on 16 vCPUs (Intel Xeon)"}, {"method": "r²SCAN+rVV10", "program": "our DFT code", "values": {"volume": 25.5, "a": 12.651, "c": 25.489}, "minus_measured": {"volume": 0.14, "a": 0.018, "c": 0.062}, "volume_above_measured_percent": 0.5, "vCPU_hours": 4.1, "longest_run": "Our DFT code, r²SCAN+rVV10 relaxation (80 atoms, 3×3×3 k-mesh, 4 steps): 4.6 min on 16 vCPUs (Intel Xeon)"}, {"method": "SCAN", "program": "VASP 6.6.1", "values": {"volume": 25.65, "a": 12.671, "c": 25.563}, "minus_measured": {"volume": 0.29, "a": 0.038, "c": 0.136}, "volume_above_measured_percent": 1.2}], "hybrid functionals": [{"method": "B3LYP", "program": "our DFT code", "values": {"volume": 28.0, "a": 13.154, "c": 25.889}, "minus_measured": {"volume": 2.64, "a": 0.521, "c": 0.462}, "volume_above_measured_percent": 10.4, "vCPU_hours": 26, "longest_run": "Our DFT code, B3LYP relaxation (80 atoms, 4 k-points, 7 steps): 27 min on 32 vCPUs (Intel Xeon)"}, {"method": "HSE06+D3", "program": "our DFT code", "values": {"volume": 24.7, "a": 12.628, "c": 24.781}, "minus_measured": {"volume": -0.66, "a": -0.005, "c": -0.646}, "volume_above_measured_percent": -2.6, "vCPU_hours": 9.9, "longest_run": "Our DFT code, HSE06+D3 relaxation (80 atoms, 4 k-points, 5 steps): 6.3 min on 32 vCPUs (Intel Xeon)"}, {"method": "PBE0", "program": "our DFT code", "values": {"volume": 26.08, "a": 12.818, "c": 25.397}, "minus_measured": {"volume": 0.72, "a": 0.185, "c": -0.03}, "volume_above_measured_percent": 2.8, "vCPU_hours": 11, "longest_run": "Our DFT code, PBE0 relaxation (80 atoms, 4 k-points, 4 steps): 7.2 min on 32 vCPUs (Intel Xeon)"}, {"method": "r²SCAN0", "program": "our DFT code", "values": {"volume": 25.66, "a": 12.744, "c": 25.279}, "minus_measured": {"volume": 0.3, "a": 0.111, "c": -0.148}, "volume_above_measured_percent": 1.2, "vCPU_hours": 10, "longest_run": "Our DFT code, r²SCAN single point with band energies (80 atoms, 3×3×3 k-mesh, bands at 40 k-points): 5.7 min on 16 vCPUs (Intel Xeon)"}, {"method": "r²SCANh", "program": "our DFT code", "values": {"volume": 25.85, "a": 12.787, "c": 25.298}, "minus_measured": {"volume": 0.49, "a": 0.154, "c": -0.129}, "volume_above_measured_percent": 1.9, "vCPU_hours": 9.1, "longest_run": "Our DFT code, r²SCANh relaxation (80 atoms, 4 k-points, 5 steps): 4.3 min on 32 vCPUs (AMD EPYC)"}]}, "without_a_value": [{"methods": ["HSE06 in our DFT code", "HSEsol in our DFT code", "r²SCAN in ABINIT", "r²SCAN-L in VASP"], "why": "It gave no result. It was stopped before it finished."}, {"methods": ["HSE06 in VASP"], "why": "It gave no result. The cell is over our size limit for HSE06 in VASP, which counts its volume, electrons and k-points."}]}